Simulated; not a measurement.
{"formula": "BiTaO4", "space_group": "Pnna", "property": "cell", "units": {"volume": "Å³ per atom", "a": "Å", "b": "Å", "c": "Å"}, "notes": ["The measured volume is a single paper's, mostly at room temperature, and other papers' can differ from it by 1 or 2%.", "A calculated cell leaves out zero-point and thermal expansion, unless its method names them.", "The starting structure is a measured one from the Crystallography Open Database, with 24 atoms in the primitive cell.", "A method without structure_from relaxed the crystal itself. Its time sums all of its runs on this crystal, with any search of magnetic orders. A method with structure_from starts from that ground state, whose runs its time leaves out, and so does one with relaxed_again_from, which then relaxes the crystal by its own method. Runs on elements and free atoms, which many crystals share, are mostly left out too. Machines differ, so like runs' times can differ severalfold. K-points are counted before symmetry."], "measured": [{"quantity": "volume", "value": 13.72, "conditions": "at an unlisted temperature", "source": "Lee et al., Journal of Solid State Chemistry 174, 310, 2003; COD 1532721"}, {"quantity": "a", "value": 5.638, "conditions": "at an unlisted temperature", "source": "Lee et al., Journal of Solid State Chemistry 174, 310, 2003; COD 1532721"}, {"quantity": "b", "value": 11.773, "conditions": "at an unlisted temperature", "source": "Lee et al., Journal of Solid State Chemistry 174, 310, 2003; COD 1532721"}, {"quantity": "c", "value": 4.961, "conditions": "at an unlisted temperature", "source": "Lee et al., Journal of Solid State Chemistry 174, 310, 2003; COD 1532721"}], "calculated": {"the local density approximation": [{"method": "LDA", "program": "our DFT code", "values": {"volume": 13.35, "a": 5.596, "b": 11.638, "c": 4.921}, "minus_measured": {"volume": -0.37, "a": -0.042, "b": -0.135, "c": -0.04}, "volume_above_measured_percent": -2.7, "vCPU_hours": 0.41, "longest_run": "Our DFT code, LDA relaxation (24 atoms, 36 k-points, 8 steps): 1.8 min on 4 vCPUs (Intel Xeon)"}], "GGAs": [{"method": "AM05", "program": "VASP 6.6.1", "values": {"volume": 13.9, "a": 5.671, "b": 11.795, "c": 4.987}, "minus_measured": {"volume": 0.18, "a": 0.033, "b": 0.022, "c": 0.026}, "volume_above_measured_percent": 1.3}, {"method": "BLYP", "program": "our DFT code", "values": {"volume": 14.93, "a": 5.818, "b": 12.059, "c": 5.107}, "minus_measured": {"volume": 1.21, "a": 0.18, "b": 0.286, "c": 0.146}, "volume_above_measured_percent": 8.8, "vCPU_hours": 0.52, "longest_run": "Our DFT code, BLYP relaxation (24 atoms, 24 k-points, 10 steps): 2.8 min on 4 vCPUs (Intel Xeon)"}, {"method": "PBE", "program": "VASP 6.6.1", "values": {"volume": 14.36, "a": 5.739, "b": 11.917, "c": 5.041}, "minus_measured": {"volume": 0.64, "a": 0.101, "b": 0.144, "c": 0.08}, "volume_above_measured_percent": 4.7}, {"method": "PBE", "program": "our DFT code", "values": {"volume": 14.35, "a": 5.738, "b": 11.909, "c": 5.04}, "minus_measured": {"volume": 0.63, "a": 0.1, "b": 0.136, "c": 0.079}, "volume_above_measured_percent": 4.6, "vCPU_hours": 0.41, "longest_run": "Our DFT code, PBE relaxation (24 atoms, 24 k-points, 8 steps): 1.9 min on 4 vCPUs (Intel Xeon)"}, {"method": "PBEsol", "program": "our DFT code", "values": {"volume": 13.76, "a": 5.653, "b": 11.751, "c": 4.97}, "minus_measured": {"volume": 0.04, "a": 0.015, "b": -0.022, "c": 0.009}, "volume_above_measured_percent": 0.3, "vCPU_hours": 0.32, "longest_run": "Our DFT code, PBEsol relaxation (24 atoms, 24 k-points, 8 steps): 75 s on 4 vCPUs (Intel Xeon)"}, {"method": "PBEsol", "program": "VASP 6.6.1", "values": {"volume": 13.78, "a": 5.656, "b": 11.759, "c": 4.971}, "minus_measured": {"volume": 0.06, "a": 0.018, "b": -0.014, "c": 0.01}, "volume_above_measured_percent": 0.4}, {"method": "revPBE", "program": "our DFT code", "values": {"volume": 14.72, "a": 5.789, "b": 12, "c": 5.085}, "minus_measured": {"volume": 1.0, "a": 0.151, "b": 0.227, "c": 0.124}, "volume_above_measured_percent": 7.3, "vCPU_hours": 0.38, "longest_run": "Our DFT code, revPBE relaxation (24 atoms, 24 k-points, 8 steps): 82 s on 4 vCPUs (Intel Xeon)"}, {"method": "RPBE", "program": "our DFT code", "values": {"volume": 14.86, "a": 5.81, "b": 12.032, "c": 5.103}, "minus_measured": {"volume": 1.14, "a": 0.172, "b": 0.259, "c": 0.142}, "volume_above_measured_percent": 8.3, "vCPU_hours": 0.46, "longest_run": "Our DFT code, RPBE relaxation (24 atoms, 16 k-points, 9 steps): 2.1 min on 4 vCPUs (Intel Xeon)"}], "GGAs with dispersion forces": [{"method": "BEEF-vdW", "program": "VASP 6.6.1", "values": {"volume": 14.49, "a": 5.768, "b": 11.926, "c": 5.057}, "minus_measured": {"volume": 0.77, "a": 0.13, "b": 0.153, "c": 0.096}, "volume_above_measured_percent": 5.6}, {"method": "optB86b-vdW", "program": "VASP 6.6.1", "values": {"volume": 13.92, "a": 5.679, "b": 11.788, "c": 4.989}, "minus_measured": {"volume": 0.2, "a": 0.041, "b": 0.015, "c": 0.028}, "volume_above_measured_percent": 1.4}, {"method": "optB88-vdW", "program": "VASP 6.6.1", "values": {"volume": 14.08, "a": 5.702, "b": 11.833, "c": 5.008}, "minus_measured": {"volume": 0.36, "a": 0.064, "b": 0.06, "c": 0.047}, "volume_above_measured_percent": 2.6}, {"method": "PBE+D3", "program": "our DFT code", "values": {"volume": 13.96, "a": 5.689, "b": 11.797, "c": 4.992}, "minus_measured": {"volume": 0.24, "a": 0.051, "b": 0.024, "c": 0.031}, "volume_above_measured_percent": 1.7, "vCPU_hours": 0.4, "longest_run": "Our DFT code, PBE+D3 relaxation (24 atoms, 16 k-points, 10 steps): 80 s on 4 vCPUs (Intel Xeon)"}, {"method": "rev-vdW-DF2", "program": "VASP 6.6.1", "values": {"volume": 13.98, "a": 5.687, "b": 11.805, "c": 4.997}, "minus_measured": {"volume": 0.26, "a": 0.049, "b": 0.032, "c": 0.036}, "volume_above_measured_percent": 1.9}, {"method": "revPBE+D3", "program": "our DFT code", "values": {"volume": 13.93, "a": 5.688, "b": 11.783, "c": 4.987}, "minus_measured": {"volume": 0.21, "a": 0.05, "b": 0.01, "c": 0.026}, "volume_above_measured_percent": 1.5, "vCPU_hours": 0.38, "longest_run": "Our DFT code, revPBE+D3 relaxation (24 atoms, 16 k-points, 10 steps): 1.9 min on 4 vCPUs (Intel Xeon)"}, {"method": "rVV10", "program": "VASP 6.6.1", "values": {"volume": 14.33, "a": 5.743, "b": 11.898, "c": 5.033}, "minus_measured": {"volume": 0.61, "a": 0.105, "b": 0.125, "c": 0.072}, "volume_above_measured_percent": 4.4}, {"method": "vdW-DF-cx", "program": "VASP 6.6.1", "values": {"volume": 13.77, "a": 5.658, "b": 11.75, "c": 4.973}, "minus_measured": {"volume": 0.05, "a": 0.02, "b": -0.023, "c": 0.012}, "volume_above_measured_percent": 0.4}, {"method": "vdW-DF2", "program": "VASP 6.6.1", "values": {"volume": 15.01, "a": 5.838, "b": 12.074, "c": 5.112}, "minus_measured": {"volume": 1.29, "a": 0.2, "b": 0.301, "c": 0.151}, "volume_above_measured_percent": 9.4}, {"method": "vdW-DF3-opt2", "program": "VASP 6.6.1", "values": {"volume": 13.91, "a": 5.677, "b": 11.786, "c": 4.989}, "minus_measured": {"volume": 0.19, "a": 0.039, "b": 0.013, "c": 0.028}, "volume_above_measured_percent": 1.4}], "meta-GGAs": [{"method": "LAK", "program": "VASP 6.6.1", "values": {"volume": 14.24, "a": 5.722, "b": 11.866, "c": 5.034}, "minus_measured": {"volume": 0.52, "a": 0.084, "b": 0.093, "c": 0.073}, "volume_above_measured_percent": 3.8}, {"method": "MS2", "program": "VASP 6.6.1", "values": {"volume": 13.75, "a": 5.651, "b": 11.754, "c": 4.969}, "minus_measured": {"volume": 0.03, "a": 0.013, "b": -0.019, "c": 0.008}, "volume_above_measured_percent": 0.2}, {"method": "revTPSS", "program": "VASP 6.6.1", "values": {"volume": 13.9, "a": 5.671, "b": 11.785, "c": 4.992}, "minus_measured": {"volume": 0.18, "a": 0.033, "b": 0.012, "c": 0.031}, "volume_above_measured_percent": 1.3}, {"method": "r²SCAN", "program": "our DFT code", "values": {"volume": 13.87, "a": 5.66, "b": 11.8, "c": 4.984}, "minus_measured": {"volume": 0.15, "a": 0.022, "b": 0.027, "c": 0.023}, "volume_above_measured_percent": 1.1, "vCPU_hours": 0.54, "longest_run": "Our DFT code, r²SCAN relaxation (24 atoms, 24 k-points, 8 steps): 72 s on 4 vCPUs (AMD EPYC)"}, {"method": "r²SCAN", "program": "VASP 6.6.1", "values": {"volume": 13.87, "a": 5.658, "b": 11.807, "c": 4.985}, "minus_measured": {"volume": 0.15, "a": 0.02, "b": 0.034, "c": 0.024}, "volume_above_measured_percent": 1.1}, {"method": "r²SCAN", "program": "ABINIT 10.8.3", "values": {"volume": 13.88, "a": 5.659, "b": 11.803, "c": 4.985}, "minus_measured": {"volume": 0.16, "a": 0.021, "b": 0.03, "c": 0.024}, "volume_above_measured_percent": 1.1}, {"method": "r²SCAN+D3", "program": "our DFT code", "values": {"volume": 13.7, "a": 5.639, "b": 11.75, "c": 4.963}, "minus_measured": {"volume": -0.02, "a": 0.001, "b": -0.023, "c": 0.002}, "volume_above_measured_percent": -0.1, "vCPU_hours": 0.6, "longest_run": "Our DFT code, r²SCAN+D3 relaxation (24 atoms, 16 k-points, 8 steps): 2.5 min on 4 vCPUs (Intel Xeon)"}, {"method": "r²SCAN+D4", "program": "our DFT code", "values": {"volume": 13.75, "a": 5.644, "b": 11.764, "c": 4.969}, "minus_measured": {"volume": 0.03, "a": 0.006, "b": -0.009, "c": 0.008}, "volume_above_measured_percent": 0.2, "vCPU_hours": 0.56, "longest_run": "Our DFT code, r²SCAN+D4 relaxation (24 atoms, 24 k-points, 7 steps): 2.6 min on 4 vCPUs (Intel Xeon)"}, {"method": "r²SCAN+rVV10", "program": "our DFT code", "values": {"volume": 13.67, "a": 5.634, "b": 11.739, "c": 4.959}, "minus_measured": {"volume": -0.05, "a": -0.004, "b": -0.034, "c": -0.002}, "volume_above_measured_percent": -0.4, "vCPU_hours": 1.0, "longest_run": "Our DFT code, r²SCAN+rVV10 single point (24 atoms, 24 k-points, spin-polarised): 82 s on 4 vCPUs (Intel Xeon)"}, {"method": "SCAN", "program": "VASP 6.6.1", "values": {"volume": 13.77, "a": 5.661, "b": 11.731, "c": 4.977}, "minus_measured": {"volume": 0.05, "a": 0.023, "b": -0.042, "c": 0.016}, "volume_above_measured_percent": 0.4}], "hybrid functionals": [{"method": "B3LYP", "program": "our DFT code", "values": {"volume": 14.4, "a": 5.734, "b": 11.938, "c": 5.048}, "minus_measured": {"volume": 0.68, "a": 0.096, "b": 0.165, "c": 0.087}, "volume_above_measured_percent": 4.9, "vCPU_hours": 1.5, "longest_run": "Our DFT code, B3LYP relaxation (24 atoms, 8 k-points, 8 steps): 2.8 min on 16 vCPUs (AMD EPYC)"}, {"method": "HSE06", "program": "our DFT code", "values": {"volume": 13.89, "a": 5.658, "b": 11.811, "c": 4.988}, "minus_measured": {"volume": 0.17, "a": 0.02, "b": 0.038, "c": 0.027}, "volume_above_measured_percent": 1.2, "vCPU_hours": 2.0, "longest_run": "Our DFT code, HSE06 relaxation (24 atoms, 8 k-points, 6 steps): 2.5 min on 16 vCPUs (AMD EPYC)"}, {"method": "HSE06", "program": "VASP 6.6.1", "values": {"volume": 13.88, "a": 5.661, "b": 11.801, "c": 4.985}, "minus_measured": {"volume": 0.16, "a": 0.023, "b": 0.028, "c": 0.024}, "volume_above_measured_percent": 1.1}, {"method": "HSE06+D3", "program": "our DFT code", "values": {"volume": 13.45, "a": 5.605, "b": 11.677, "c": 4.933}, "minus_measured": {"volume": -0.27, "a": -0.033, "b": -0.096, "c": -0.028}, "volume_above_measured_percent": -2.0, "vCPU_hours": 2.4, "longest_run": "Our DFT code, HSE06+D3 relaxation (24 atoms, 8 k-points, 6 steps): 3.9 min on 16 vCPUs (Intel Xeon)"}, {"method": "HSEsol", "program": "our DFT code", "values": {"volume": 13.5, "a": 5.604, "b": 11.702, "c": 4.942}, "minus_measured": {"volume": -0.22, "a": -0.034, "b": -0.071, "c": -0.019}, "volume_above_measured_percent": -1.6, "vCPU_hours": 2.8, "longest_run": "Our DFT code, HSEsol relaxation (24 atoms, 8 k-points, 7 steps): 7.1 min on 16 vCPUs (AMD EPYC)"}, {"method": "PBE0", "program": "our DFT code", "values": {"volume": 13.88, "a": 5.658, "b": 11.808, "c": 4.987}, "minus_measured": {"volume": 0.16, "a": 0.02, "b": 0.035, "c": 0.026}, "volume_above_measured_percent": 1.2, "vCPU_hours": 2.4, "longest_run": "Our DFT code, PBE0 relaxation (24 atoms, 8 k-points, 7 steps): 4.9 min on 16 vCPUs (Intel Xeon)"}, {"method": "r²SCAN0", "program": "our DFT code", "values": {"volume": 13.63, "a": 5.618, "b": 11.749, "c": 4.958}, "minus_measured": {"volume": -0.09, "a": -0.02, "b": -0.024, "c": -0.003}, "volume_above_measured_percent": -0.6, "vCPU_hours": 2.0, "longest_run": "Our DFT code, r²SCAN0 relaxation (24 atoms, 8 k-points, 9 steps): 4.0 min on 16 vCPUs (AMD EPYC)"}, {"method": "r²SCANh", "program": "our DFT code", "values": {"volume": 13.77, "a": 5.643, "b": 11.778, "c": 4.972}, "minus_measured": {"volume": 0.05, "a": 0.005, "b": 0.005, "c": 0.011}, "volume_above_measured_percent": 0.4, "vCPU_hours": 2.0, "longest_run": "Our DFT code, r²SCANh relaxation (24 atoms, 8 k-points, 6 steps): 3.8 min on 16 vCPUs (Intel Xeon)"}]}, "without_a_value": [{"methods": ["r²SCAN-L in VASP"], "why": "Our set-up doesn't run it."}, {"methods": ["OFR2 in VASP"], "why": "Our set-up doesn't run it."}]}